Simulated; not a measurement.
{"formula": "MnSn2", "space_group": "I4/mcm", "property": "cell", "units": {"volume": "Å³ per atom", "a": "Å", "c": "Å"}, "notes": ["The measured volume is a single paper's, mostly at room temperature, and other papers' can differ from it by 1 or 2%.", "A calculated cell leaves out zero-point and thermal expansion, unless its method names them.", "The starting structure is a measured one from the Crystallography Open Database, with 6 atoms in the primitive cell.", "Each ground state has the lowest of a few collinear magnetic orders, which needn't be the real crystal's.", "A method without structure_from relaxed the crystal itself. Its time sums all of its runs on this crystal, with any search of magnetic orders. A method with structure_from starts from that ground state, whose runs its time leaves out, and so does one with relaxed_again_from, which then relaxes the crystal by its own method. Runs on elements and free atoms, which many crystals share, are mostly left out too. Machines differ, so like runs' times can differ severalfold. K-points are counted before symmetry."], "measured": [{"quantity": "volume", "value": 19.94, "conditions": "at 157 K", "source": "Dong and DiSalvo, Acta Crystallographica E, 2005; COD 2207460"}, {"quantity": "a", "value": 6.644, "conditions": "at 157 K", "source": "Dong and DiSalvo, Acta Crystallographica E, 2005; COD 2207460"}, {"quantity": "c", "value": 5.421, "conditions": "at 157 K", "source": "Dong and DiSalvo, Acta Crystallographica E, 2005; COD 2207460"}], "calculated": {"learned potentials": [{"method": "MACE-MPA-0 (a learned potential that was trained on PBE), at its own relaxed structure and not DFT's", "program": "UPET 0.3.1; MACE 0.3.16; ASE 3.30", "calculation": "a look by learned potentials", "values": {"volume": 20.21}, "minus_measured": {"volume": 0.27}, "vCPU_hours": 0.37, "longest_run": "The learned potentials MACE-MPA-0, PET-MAD, PET-OMat and PET-OMATPES, relaxation in each (20 atoms): 35 s on 4 vCPUs (AMD EPYC)", "time_is_shared_with": ["PET-OMATPES", "PET-OMat"]}, {"method": "PET-OMat (a learned potential that was trained on PBE), at its own relaxed structure and not DFT's", "program": "UPET 0.3.1; MACE 0.3.16; ASE 3.30", "calculation": "a look by learned potentials", "values": {"volume": 19.35}, "minus_measured": {"volume": -0.59}, "vCPU_hours": 0.37, "longest_run": "The learned potentials MACE-MPA-0, PET-MAD, PET-OMat and PET-OMATPES, relaxation in each (20 atoms): 35 s on 4 vCPUs (AMD EPYC)", "time_is_shared_with": ["PET-OMATPES", "MACE-MPA-0"]}, {"method": "PET-OMATPES (a learned potential that was trained on r²SCAN), at its own relaxed structure and not DFT's", "program": "UPET 0.3.1; MACE 0.3.16; ASE 3.30", "calculation": "a look by learned potentials", "values": {"volume": 21.29}, "minus_measured": {"volume": 1.35}, "vCPU_hours": 0.37, "longest_run": "The learned potentials MACE-MPA-0, PET-MAD, PET-OMat and PET-OMATPES, relaxation in each (20 atoms): 35 s on 4 vCPUs (AMD EPYC)", "time_is_shared_with": ["PET-OMat", "MACE-MPA-0"]}], "the local density approximation": [{"method": "LDA", "program": "our DFT code", "values": {"volume": 18.05, "a": 6.409, "c": 5.274}, "minus_measured": {"volume": -1.89, "a": -0.235, "c": -0.147}, "volume_above_measured_percent": -9.5, "magnetic_order": "ferromagnetic", "vCPU_hours": 0.91, "longest_run": "Our DFT code, LDA single point with band energies (6 atoms, 768 k-points, bands at 216 k-points, spin-polarised): 35 s on 4 vCPUs (AMD EPYC)"}], "GGAs": [{"method": "AM05", "program": "VASP 6.6.1", "values": {"volume": 18.65, "a": 6.491, "c": 5.312}, "minus_measured": {"volume": -1.29, "a": -0.153, "c": -0.109}, "volume_above_measured_percent": -6.5, "magnetic_order": "ferromagnetic, undecided"}, {"method": "BLYP", "program": "our DFT code", "values": {"volume": 22.39, "a": 6.88, "c": 5.676}, "minus_measured": {"volume": 2.45, "a": 0.236, "c": 0.255}, "volume_above_measured_percent": 12.3, "magnetic_order": "antiferromagnetic", "vCPU_hours": 0.91, "longest_run": "Our DFT code, BLYP single point with band energies (24 atoms, 192 k-points, bands at 63 k-points, spin-polarised): 73 s on 16 vCPUs (Intel Xeon)"}, {"method": "PBE", "program": "VASP 6.6.1", "values": {"volume": 20.13, "a": 6.666, "c": 5.436}, "minus_measured": {"volume": 0.19, "a": 0.022, "c": 0.015}, "volume_above_measured_percent": 1.0, "magnetic_order": "antiferromagnetic"}, {"method": "PBE", "program": "our DFT code", "values": {"volume": 20.13, "a": 6.671, "c": 5.428}, "minus_measured": {"volume": 0.19, "a": 0.027, "c": 0.007}, "volume_above_measured_percent": 0.9, "magnetic_order": "antiferromagnetic", "vCPU_hours": 0.97, "longest_run": "Our DFT code, PBE relaxation (12 atoms, 180 k-points, spin-polarised, 7 steps): 62 s on 16 vCPUs (Intel Xeon)"}, {"method": "PBEsol", "program": "our DFT code", "values": {"volume": 18.81, "a": 6.511, "c": 5.327}, "minus_measured": {"volume": -1.13, "a": -0.133, "c": -0.094}, "volume_above_measured_percent": -5.6, "magnetic_order": "antiferromagnetic, undecided", "vCPU_hours": 1.1, "longest_run": "Our DFT code, PBEsol single point with band energies (24 atoms, 192 k-points, bands at 108 k-points, spin-polarised): 44 s on 16 vCPUs (AMD EPYC)"}, {"method": "PBEsol", "program": "VASP 6.6.1", "values": {"volume": 18.75, "a": 6.506, "c": 5.317}, "minus_measured": {"volume": -1.19, "a": -0.138, "c": -0.104}, "volume_above_measured_percent": -6.0, "magnetic_order": "ferromagnetic, undecided"}, {"method": "revPBE", "program": "our DFT code", "values": {"volume": 20.77, "a": 6.747, "c": 5.475}, "minus_measured": {"volume": 0.83, "a": 0.103, "c": 0.054}, "volume_above_measured_percent": 4.1, "magnetic_order": "antiferromagnetic", "vCPU_hours": 0.61, "longest_run": "Our DFT code, revPBE single point with band energies (12 atoms, 384 k-points, bands at 154 k-points, spin-polarised): 40 s on 16 vCPUs (Intel Xeon)"}, {"method": "RPBE", "program": "our DFT code", "values": {"volume": 21.03, "a": 6.778, "c": 5.492}, "minus_measured": {"volume": 1.09, "a": 0.134, "c": 0.071}, "volume_above_measured_percent": 5.4, "magnetic_order": "antiferromagnetic", "vCPU_hours": 0.63, "longest_run": "Our DFT code, RPBE single point (12 atoms, 128 k-points, spin-polarised, light settings): 25 s on 4 vCPUs (AMD EPYC)"}], "GGAs with dispersion forces": [{"method": "BEEF-vdW", "program": "VASP 6.6.1", "values": {"volume": 21.14, "a": 6.76, "c": 5.551}, "minus_measured": {"volume": 1.2, "a": 0.116, "c": 0.13}, "volume_above_measured_percent": 6.0, "magnetic_order": "antiferromagnetic"}, {"method": "optB86b-vdW", "program": "VASP 6.6.1", "values": {"volume": 19.57, "a": 6.606, "c": 5.382}, "minus_measured": {"volume": -0.37, "a": -0.038, "c": -0.039}, "volume_above_measured_percent": -1.9, "magnetic_order": "antiferromagnetic"}, {"method": "optB88-vdW", "program": "VASP 6.6.1", "values": {"volume": 20.16, "a": 6.668, "c": 5.441}, "minus_measured": {"volume": 0.22, "a": 0.024, "c": 0.02}, "volume_above_measured_percent": 1.1, "magnetic_order": "antiferromagnetic"}, {"method": "PBE+D3", "program": "our DFT code", "values": {"volume": 19.09, "a": 6.546, "c": 5.346}, "minus_measured": {"volume": -0.85, "a": -0.098, "c": -0.075}, "volume_above_measured_percent": -4.3, "magnetic_order": "antiferromagnetic", "vCPU_hours": 1.3, "longest_run": "Our DFT code, PBE+D3 single point with band energies (24 atoms, 192 k-points, bands at 102 k-points, spin-polarised): 81 s on 16 vCPUs (Intel Xeon)"}, {"method": "rev-vdW-DF2", "program": "VASP 6.6.1", "values": {"volume": 19.67, "a": 6.616, "c": 5.391}, "minus_measured": {"volume": -0.27, "a": -0.028, "c": -0.03}, "volume_above_measured_percent": -1.4, "magnetic_order": "antiferromagnetic"}, {"method": "revPBE+D3", "program": "our DFT code", "values": {"volume": 18.84, "a": 6.519, "c": 5.321}, "minus_measured": {"volume": -1.1, "a": -0.125, "c": -0.1}, "volume_above_measured_percent": -5.5, "magnetic_order": "antiferromagnetic", "vCPU_hours": 1.2, "longest_run": "Our DFT code, revPBE+D3 single point with band energies (24 atoms, 192 k-points, bands at 112 k-points, spin-polarised): 42 s on 16 vCPUs (AMD EPYC)"}, {"method": "rVV10", "program": "VASP 6.6.1", "values": {"volume": 20.37, "a": 6.694, "c": 5.456}, "minus_measured": {"volume": 0.43, "a": 0.05, "c": 0.035}, "volume_above_measured_percent": 2.2, "magnetic_order": "antiferromagnetic, undecided"}, {"method": "vdW-DF-cx", "program": "VASP 6.6.1", "values": {"volume": 18.96, "a": 6.529, "c": 5.336}, "minus_measured": {"volume": -0.98, "a": -0.115, "c": -0.085}, "volume_above_measured_percent": -4.9, "magnetic_order": "ferromagnetic, undecided"}, {"method": "vdW-DF2", "program": "VASP 6.6.1", "values": {"volume": 23.82}, "minus_measured": {"volume": 3.88}, "volume_above_measured_percent": 19.4, "magnetic_order": "antiferromagnetic", "notes_on_the_results": {"notes": ["Its relaxed structure has space group P4/mbm."]}}, {"method": "vdW-DF3-opt2", "program": "VASP 6.6.1", "values": {"volume": 19.42, "a": 6.58, "c": 5.381}, "minus_measured": {"volume": -0.52, "a": -0.064, "c": -0.04}, "volume_above_measured_percent": -2.6, "magnetic_order": "antiferromagnetic, undecided"}], "meta-GGAs": [{"method": "LAK", "program": "VASP 6.6.1", "values": {"volume": 24.39}, "minus_measured": {"volume": 4.45}, "volume_above_measured_percent": 22.3, "magnetic_order": "antiferromagnetic", "notes_on_the_results": {"notes": ["Its relaxed structure has space group P4/mbm."]}}, {"method": "MS2", "program": "VASP 6.6.1", "notes": ["In our tests on magnetic metals, MS2's runs in VASP on one structure settled in states up to 0.17 eV per atom apart."], "values": {"volume": 19.98, "a": 6.68, "c": 5.374}, "minus_measured": {"volume": 0.04, "a": 0.036, "c": -0.047}, "volume_above_measured_percent": 0.2, "magnetic_order": "antiferromagnetic"}, {"method": "r²SCAN", "program": "our DFT code", "values": {"volume": 21.07, "a": 6.733, "c": 5.577}, "minus_measured": {"volume": 1.13, "a": 0.089, "c": 0.156}, "volume_above_measured_percent": 5.7, "magnetic_order": "antiferromagnetic", "vCPU_hours": 2.2, "longest_run": "Our DFT code, r²SCAN single point with band energies (24 atoms, 192 k-points, bands at 66 k-points, spin-polarised): 67 s on 16 vCPUs (Intel Xeon)"}, {"method": "r²SCAN", "program": "VASP 6.6.1", "values": {"volume": 21.22, "a": 6.74, "c": 5.605}, "minus_measured": {"volume": 1.28, "a": 0.096, "c": 0.184}, "volume_above_measured_percent": 6.4, "magnetic_order": "antiferromagnetic"}, {"method": "r²SCAN", "program": "ABINIT 10.8.3", "values": {"volume": 21.63, "a": 6.757, "c": 5.687}, "minus_measured": {"volume": 1.69, "a": 0.113, "c": 0.266}, "volume_above_measured_percent": 8.5, "magnetic_order": "antiferromagnetic"}, {"method": "r²SCAN+D3", "program": "our DFT code", "values": {"volume": 20.56, "a": 6.681, "c": 5.527}, "minus_measured": {"volume": 0.62, "a": 0.037, "c": 0.106}, "volume_above_measured_percent": 3.1, "magnetic_order": "antiferromagnetic", "vCPU_hours": 1.6, "longest_run": "Our DFT code, r²SCAN+D3 single point with band energies (24 atoms, 192 k-points, bands at 66 k-points, spin-polarised): 64 s on 16 vCPUs (Intel Xeon)"}, {"method": "r²SCAN+D4", "program": "our DFT code", "values": {"volume": 20.72, "a": 6.697, "c": 5.544}, "minus_measured": {"volume": 0.78, "a": 0.053, "c": 0.123}, "volume_above_measured_percent": 3.9, "magnetic_order": "antiferromagnetic", "vCPU_hours": 1.4, "longest_run": "Our DFT code, r²SCAN+D4 relaxation (12 atoms, 384 k-points, spin-polarised, 4 steps): 58 s on 16 vCPUs (Intel Xeon)"}, {"method": "r²SCAN+rVV10", "program": "our DFT code", "values": {"volume": 20.64, "a": 6.689, "c": 5.535}, "minus_measured": {"volume": 0.7, "a": 0.045, "c": 0.114}, "volume_above_measured_percent": 3.5, "magnetic_order": "antiferromagnetic", "vCPU_hours": 1.5, "longest_run": "Our DFT code, r²SCAN+rVV10 relaxation (24 atoms, 96 k-points, spin-polarised, 5 steps): 67 s on 16 vCPUs (Intel Xeon)"}, {"method": "SCAN", "program": "VASP 6.6.1", "values": {"volume": 20.79, "a": 6.713, "c": 5.536}, "minus_measured": {"volume": 0.85, "a": 0.069, "c": 0.115}, "volume_above_measured_percent": 4.2, "magnetic_order": "antiferromagnetic"}], "hybrid functionals": [{"method": "B3LYP", "program": "our DFT code", "values": {"volume": 24.59}, "minus_measured": {"volume": 4.65}, "volume_above_measured_percent": 23.3, "magnetic_order": "antiferromagnetic, undecided", "vCPU_hours": 42, "longest_run": "Our DFT code, B3LYP relaxation (24 atoms, 16 k-points, spin-polarised, 14 steps): 43 min on 32 vCPUs (AMD EPYC)", "notes_on_the_results": {"notes": ["Its relaxed structure has space group P4/mbm."]}}, {"method": "HSE06", "program": "our DFT code", "values": {"volume": 22.32, "a": 6.952, "c": 5.541}, "minus_measured": {"volume": 2.38, "a": 0.308, "c": 0.12}, "volume_above_measured_percent": 11.9, "magnetic_order": "ferromagnetic, undecided", "vCPU_hours": 19, "longest_run": "Our DFT code, HSE06 relaxation (24 atoms, 16 k-points, spin-polarised, 8 steps): 22 min on 32 vCPUs (AMD EPYC)"}, {"method": "HSE06+D3", "program": "our DFT code", "values": {"volume": 20.64, "a": 6.689, "c": 5.536}, "minus_measured": {"volume": 0.7, "a": 0.045, "c": 0.115}, "volume_above_measured_percent": 3.5, "magnetic_order": "antiferromagnetic, undecided", "vCPU_hours": 11, "longest_run": "Our DFT code, HSE06+D3 relaxation (24 atoms, 16 k-points, spin-polarised, 4 steps): 9.7 min on 32 vCPUs (Intel Xeon)"}, {"method": "HSEsol", "program": "our DFT code", "values": {"volume": 21.47, "a": 6.864, "c": 5.47}, "minus_measured": {"volume": 1.53, "a": 0.22, "c": 0.049}, "volume_above_measured_percent": 7.7, "magnetic_order": "ferromagnetic, undecided", "vCPU_hours": 12, "longest_run": "Our DFT code, HSEsol relaxation (24 atoms, 16 k-points, spin-polarised, 4 steps): 12 min on 32 vCPUs (AMD EPYC)"}, {"method": "PBE0", "program": "our DFT code", "values": {"volume": 22.26, "a": 6.947, "c": 5.533}, "minus_measured": {"volume": 2.32, "a": 0.303, "c": 0.112}, "volume_above_measured_percent": 11.6, "magnetic_order": "ferromagnetic, undecided", "vCPU_hours": 22, "longest_run": "Our DFT code, PBE0 single point (24 atoms, 16 k-points, spin-polarised): 14 min on 32 vCPUs (AMD EPYC)"}, {"method": "r²SCAN0", "program": "our DFT code", "values": {"volume": 22.31, "a": 6.957, "c": 5.531}, "minus_measured": {"volume": 2.37, "a": 0.313, "c": 0.11}, "volume_above_measured_percent": 11.9, "magnetic_order": "ferromagnetic, undecided", "vCPU_hours": 20, "longest_run": "Our DFT code, r²SCAN0 relaxation (24 atoms, 16 k-points, spin-polarised, 5 steps): 17 min on 32 vCPUs (Intel Xeon)"}, {"method": "r²SCANh", "program": "our DFT code", "values": {"volume": 21.56, "a": 6.779, "c": 5.629}, "minus_measured": {"volume": 1.62, "a": 0.135, "c": 0.208}, "volume_above_measured_percent": 8.1, "magnetic_order": "antiferromagnetic, undecided", "vCPU_hours": 26, "longest_run": "Our DFT code, r²SCANh relaxation (24 atoms, 16 k-points, spin-polarised, 5 steps): 22 min on 32 vCPUs (AMD EPYC)"}]}, "without_a_value": [{"methods": ["PBE+U in our DFT code"], "why": "Our set-up doesn't run it: PBE+U's Hubbard U and elements' energies were fitted to oxides, and don't hold in an alloy."}, {"methods": ["revTPSS in VASP"], "why": "Our set-up doesn't run it."}, {"methods": ["r²SCAN-L in VASP"], "why": "Our set-up doesn't run it."}, {"methods": ["OFR2 in VASP"], "why": "It gave no result. The electrons did not reach self-consistency."}]}